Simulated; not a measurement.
{"formula": "ZrCl4", "space_group": "P2/c", "property": "cell", "units": {"volume": "Å³ per atom", "a": "Å", "b": "Å", "c": "Å", "β": "degrees"}, "notes": ["The measured volume is a single paper's, mostly at room temperature, and other papers' can differ from it by 1 or 2%.", "A calculated cell leaves out zero-point and thermal expansion, unless its method names them.", "The starting structure is a measured one from the Crystallography Open Database, with 10 atoms in the primitive cell.", "A structure of 1931 has it as cubic. This is the accepted monoclinic one, with chains of octahedra.", "The measured cell has been carried to the calculated one's setting, which needn't be its paper's.", "A method without structure_from relaxed the crystal itself. Its time sums all of its runs on this crystal, with any search of magnetic orders. A method with structure_from starts from that ground state, whose runs its time leaves out, and so does one with relaxed_again_from, which then relaxes the crystal by its own method. Runs on elements and free atoms, which many crystals share, are mostly left out too. Machines differ, so like runs' times can differ severalfold. K-points are counted before symmetry."], "notes_on_several_methods": [{"methods": ["MACE-MPA-0 (a learned potential that was trained on PBE), at its own relaxed structure and not DFT's", "PET-MAD (a learned potential that was trained on r²SCAN), at its own relaxed structure and not DFT's", "PET-OMat (a learned potential that was trained on PBE), at its own relaxed structure and not DFT's", "PET-OMATPES (a learned potential that was trained on r²SCAN), at its own relaxed structure and not DFT's"], "note": "If its parts are held together only weakly, the volume can be far off, since the energy then changes little with the gaps between them and no potential has dispersion."}], "caution": "Some of these results are doubtful; see the notes after them.", "measured": [{"quantity": "volume", "value": 27.82, "conditions": "at an unlisted temperature", "source": "Krebs, Zeitschrift für anorganische und allgemeine Chemie 378, 263, 1970; COD 1537550"}, {"quantity": "a", "value": 6.361, "conditions": "at an unlisted temperature", "source": "Krebs, Zeitschrift für anorganische und allgemeine Chemie 378, 263, 1970; COD 1537550"}, {"quantity": "b", "value": 7.407, "conditions": "at an unlisted temperature", "source": "Krebs, Zeitschrift für anorganische und allgemeine Chemie 378, 263, 1970; COD 1537550"}, {"quantity": "c", "value": 6.256, "conditions": "at an unlisted temperature", "source": "Krebs, Zeitschrift für anorganische und allgemeine Chemie 378, 263, 1970; COD 1537550"}, {"quantity": "β", "value": 109.3, "conditions": "at an unlisted temperature", "source": "Krebs, Zeitschrift für anorganische und allgemeine Chemie 378, 263, 1970; COD 1537550"}], "calculated": {"learned potentials": [{"method": "MACE-MPA-0 (a learned potential that was trained on PBE), at its own relaxed structure and not DFT's", "program": "UPET 0.3.1; MACE 0.3.16; ASE 3.30", "calculation": "a look by learned potentials", "values": {"volume": 36.34}, "minus_measured": {"volume": 8.52}, "vCPU_hours": 0.56, "longest_run": "The learned potentials MACE-MPA-0, PET-MAD, PET-OMat and PET-OMATPES, relaxation in each (20 atoms): 1.9 min on 4 vCPUs (AMD EPYC)", "time_is_shared_with": ["PET-MAD", "PET-OMATPES", "PET-OMat"]}, {"method": "PET-MAD (a learned potential that was trained on r²SCAN), at its own relaxed structure and not DFT's", "program": "UPET 0.3.1; MACE 0.3.16; ASE 3.30", "calculation": "a look by learned potentials", "values": {"volume": 29.21}, "minus_measured": {"volume": 1.39}, "vCPU_hours": 0.56, "longest_run": "The learned potentials MACE-MPA-0, PET-MAD, PET-OMat and PET-OMATPES, relaxation in each (20 atoms): 1.9 min on 4 vCPUs (AMD EPYC)", "time_is_shared_with": ["PET-OMATPES", "PET-OMat", "MACE-MPA-0"]}, {"method": "PET-OMat (a learned potential that was trained on PBE), at its own relaxed structure and not DFT's", "program": "UPET 0.3.1; MACE 0.3.16; ASE 3.30", "calculation": "a look by learned potentials", "values": {"volume": 34.54}, "minus_measured": {"volume": 6.72}, "vCPU_hours": 0.56, "longest_run": "The learned potentials MACE-MPA-0, PET-MAD, PET-OMat and PET-OMATPES, relaxation in each (20 atoms): 1.9 min on 4 vCPUs (AMD EPYC)", "time_is_shared_with": ["PET-MAD", "PET-OMATPES", "MACE-MPA-0"]}, {"method": "PET-OMATPES (a learned potential that was trained on r²SCAN), at its own relaxed structure and not DFT's", "program": "UPET 0.3.1; MACE 0.3.16; ASE 3.30", "calculation": "a look by learned potentials", "values": {"volume": 29.58}, "minus_measured": {"volume": 1.76}, "vCPU_hours": 0.56, "longest_run": "The learned potentials MACE-MPA-0, PET-MAD, PET-OMat and PET-OMATPES, relaxation in each (20 atoms): 1.9 min on 4 vCPUs (AMD EPYC)", "time_is_shared_with": ["PET-MAD", "PET-OMat", "MACE-MPA-0"]}], "the local density approximation": [{"method": "LDA", "program": "our DFT code", "values": {"volume": 25.19, "a": 6.144, "b": 7.147, "c": 6.074, "β": 109.17}, "minus_measured": {"volume": -2.63, "a": -0.217, "b": -0.26, "c": -0.182, "β": -0.13}, "volume_above_measured_percent": -9.4, "vCPU_hours": 0.093, "longest_run": "Our DFT code, LDA relaxation (10 atoms, 144 k-points, 2 steps): 12 s on 16 vCPUs (Intel Xeon)"}], "GGAs": [{"method": "BLYP", "program": "our DFT code", "caution": "Some of these results are doubtful; see the notes after them.", "values": {"volume": 87.65}, "minus_measured": {"volume": 59.83}, "volume_above_measured_percent": 215.1, "vCPU_hours": 0.22, "longest_run": "Our DFT code, BLYP relaxation (10 atoms, 36 k-points, 27 steps): 68 s on 4 vCPUs (AMD EPYC)"}, {"method": "PBE", "program": "VASP 6.6.1", "caution": "Some of these results are doubtful; see the notes after them.", "values": {"volume": 35.7, "a": 7.037, "b": 8.335, "c": 6.351, "β": 106.58}, "minus_measured": {"volume": 7.88, "a": 0.676, "b": 0.928, "c": 0.095, "β": -2.72}, "volume_above_measured_percent": 28.3}, {"method": "PBE", "program": "our DFT code", "caution": "Some of these results are doubtful; see the notes after them.", "values": {"volume": 35.8, "a": 7.011, "b": 8.353, "c": 6.349, "β": 105.69}, "minus_measured": {"volume": 7.98, "a": 0.65, "b": 0.946, "c": 0.093, "β": -3.61}, "volume_above_measured_percent": 28.7, "vCPU_hours": 0.11, "longest_run": "Our DFT code, PBE relaxation (10 atoms, 36 k-points, 12 steps): 20 s on 4 vCPUs (AMD EPYC)"}, {"method": "PBEsol", "program": "our DFT code", "values": {"volume": 30.54, "a": 6.603, "b": 7.776, "c": 6.211, "β": 106.73}, "minus_measured": {"volume": 2.72, "a": 0.242, "b": 0.369, "c": -0.045, "β": -2.57}, "volume_above_measured_percent": 9.8, "vCPU_hours": 0.096, "longest_run": "Our DFT code, PBEsol single point with band energies (10 atoms, 36 k-points, bands at 98 k-points): 20 s on 4 vCPUs (Intel Xeon)"}, {"method": "PBEsol", "program": "VASP 6.6.1", "values": {"volume": 30.52, "a": 6.617, "b": 7.773, "c": 6.213, "β": 107.21}, "minus_measured": {"volume": 2.7, "a": 0.256, "b": 0.366, "c": -0.043, "β": -2.09}, "volume_above_measured_percent": 9.7}, {"method": "revPBE", "program": "our DFT code", "caution": "Some of these results are doubtful; see the notes after them.", "values": {"volume": 48.9, "a": 8.006, "b": 9.59, "c": 6.471, "β": 100.16}, "minus_measured": {"volume": 21.08, "a": 1.645, "b": 2.183, "c": 0.215, "β": -9.14}, "volume_above_measured_percent": 75.8, "vCPU_hours": 0.12, "longest_run": "Our DFT code, revPBE relaxation (10 atoms, 36 k-points, 16 steps): 31 s on 4 vCPUs (AMD EPYC)"}, {"method": "RPBE", "program": "our DFT code", "caution": "Some of these results are doubtful; see the notes after them.", "values": {"volume": 41.33, "a": 7.488, "b": 8.881, "c": 6.488, "β": 106.66}, "minus_measured": {"volume": 13.51, "a": 1.127, "b": 1.474, "c": 0.232, "β": -2.64}, "volume_above_measured_percent": 48.6, "vCPU_hours": 0.094, "longest_run": "Our DFT code, RPBE relaxation (10 atoms, 36 k-points, 19 steps): 32 s on 4 vCPUs (AMD EPYC)"}], "GGAs with dispersion forces": [{"method": "BEEF-vdW", "program": "VASP 6.6.1", "values": {"volume": 30.77, "a": 6.576, "b": 7.742, "c": 6.375, "β": 108.57}, "minus_measured": {"volume": 2.95, "a": 0.215, "b": 0.335, "c": 0.119, "β": -0.73}, "volume_above_measured_percent": 10.6}, {"method": "optB86b-vdW", "program": "VASP 6.6.1", "values": {"volume": 27.31, "a": 6.31, "b": 7.369, "c": 6.206, "β": 108.86}, "minus_measured": {"volume": -0.51, "a": -0.051, "b": -0.038, "c": -0.05, "β": -0.44}, "volume_above_measured_percent": -1.8}, {"method": "optB88-vdW", "program": "VASP 6.6.1", "values": {"volume": 27.37, "a": 6.309, "b": 7.367, "c": 6.231, "β": 109.07}, "minus_measured": {"volume": -0.45, "a": -0.052, "b": -0.04, "c": -0.025, "β": -0.23}, "volume_above_measured_percent": -1.6}, {"method": "PBE+D3", "program": "our DFT code", "values": {"volume": 27.81, "a": 6.348, "b": 7.434, "c": 6.219, "β": 108.66}, "minus_measured": {"volume": -0.01, "a": -0.013, "b": 0.027, "c": -0.037, "β": -0.64}, "volume_above_measured_percent": 0.0, "vCPU_hours": 0.077, "longest_run": "Our DFT code, PBE+D3 relaxation (10 atoms, 36 k-points, 8 steps): 12 s on 4 vCPUs (AMD EPYC)"}, {"method": "rev-vdW-DF2", "program": "VASP 6.6.1", "values": {"volume": 27.48, "a": 6.32, "b": 7.394, "c": 6.216, "β": 108.86}, "minus_measured": {"volume": -0.34, "a": -0.041, "b": -0.013, "c": -0.04, "β": -0.44}, "volume_above_measured_percent": -1.2}, {"method": "revPBE+D3", "program": "our DFT code", "values": {"volume": 27.13, "a": 6.281, "b": 7.368, "c": 6.189, "β": 108.68}, "minus_measured": {"volume": -0.69, "a": -0.08, "b": -0.039, "c": -0.067, "β": -0.62}, "volume_above_measured_percent": -2.5, "vCPU_hours": 0.12, "longest_run": "Our DFT code, revPBE+D3 relaxation (10 atoms, 144 k-points, 2 steps): 17 s on 16 vCPUs (Intel Xeon)"}, {"method": "rVV10", "program": "VASP 6.6.1", "values": {"volume": 27.18, "a": 6.289, "b": 7.331, "c": 6.248, "β": 109.37}, "minus_measured": {"volume": -0.64, "a": -0.072, "b": -0.076, "c": -0.008, "β": 0.07}, "volume_above_measured_percent": -2.3}, {"method": "vdW-DF-cx", "program": "VASP 6.6.1", "values": {"volume": 28.54, "a": 6.413, "b": 7.528, "c": 6.212, "β": 107.88}, "minus_measured": {"volume": 0.72, "a": 0.052, "b": 0.121, "c": -0.044, "β": -1.42}, "volume_above_measured_percent": 2.6}, {"method": "vdW-DF2", "program": "VASP 6.6.1", "values": {"volume": 29.34, "a": 6.436, "b": 7.559, "c": 6.386, "β": 109.22}, "minus_measured": {"volume": 1.52, "a": 0.075, "b": 0.152, "c": 0.13, "β": -0.08}, "volume_above_measured_percent": 5.5}, {"method": "vdW-DF3-opt2", "program": "VASP 6.6.1", "values": {"volume": 26.87, "a": 6.271, "b": 7.322, "c": 6.188, "β": 109.01}, "minus_measured": {"volume": -0.95, "a": -0.09, "b": -0.085, "c": -0.068, "β": -0.29}, "volume_above_measured_percent": -3.4}], "meta-GGAs": [{"method": "LAK", "program": "VASP 6.6.1", "values": {"volume": 27.75, "a": 6.331, "b": 7.39, "c": 6.291, "β": 109.47}, "minus_measured": {"volume": -0.07, "a": -0.03, "b": -0.017, "c": 0.035, "β": 0.17}, "volume_above_measured_percent": -0.3}, {"method": "MS2", "program": "VASP 6.6.1", "values": {"volume": 30.99, "a": 6.656, "b": 7.782, "c": 6.286, "β": 107.85}, "minus_measured": {"volume": 3.17, "a": 0.295, "b": 0.375, "c": 0.03, "β": -1.45}, "volume_above_measured_percent": 11.4}, {"method": "revTPSS", "program": "VASP 6.6.1", "caution": "Some of these results are doubtful; see the notes after them.", "values": {"volume": 41.42, "a": 7.576, "b": 8.982, "c": 6.305, "β": 105.08}, "minus_measured": {"volume": 13.6, "a": 1.215, "b": 1.575, "c": 0.049, "β": -4.22}, "volume_above_measured_percent": 48.9}, {"method": "r²SCAN", "program": "our DFT code", "values": {"volume": 29.51, "a": 6.505, "b": 7.602, "c": 6.286, "β": 108.31}, "minus_measured": {"volume": 1.69, "a": 0.144, "b": 0.195, "c": 0.03, "β": -0.99}, "volume_above_measured_percent": 6.1, "vCPU_hours": 0.1, "longest_run": "Our DFT code, r²SCAN relaxation (10 atoms, 36 k-points, 8 steps): 11 s on 4 vCPUs (AMD EPYC)"}, {"method": "r²SCAN", "program": "VASP 6.6.1", "values": {"volume": 29.46, "a": 6.504, "b": 7.599, "c": 6.285, "β": 108.49}, "minus_measured": {"volume": 1.64, "a": 0.143, "b": 0.192, "c": 0.029, "β": -0.81}, "volume_above_measured_percent": 5.9}, {"method": "r²SCAN", "program": "ABINIT 10.8.3", "values": {"volume": 29.44, "a": 6.501, "b": 7.579, "c": 6.292, "β": 108.3}, "minus_measured": {"volume": 1.62, "a": 0.14, "b": 0.172, "c": 0.036, "β": -1.0}, "volume_above_measured_percent": 5.8}, {"method": "r²SCAN+D3", "program": "our DFT code", "values": {"volume": 27.6, "a": 6.34, "b": 7.387, "c": 6.233, "β": 109.02}, "minus_measured": {"volume": -0.22, "a": -0.021, "b": -0.02, "c": -0.023, "β": -0.28}, "volume_above_measured_percent": -0.8, "vCPU_hours": 0.14, "longest_run": "Our DFT code, r²SCAN+D3 single point with band energies (10 atoms, 45 k-points, bands at 40 k-points): 16 s on 4 vCPUs (Intel Xeon)"}, {"method": "r²SCAN+D4", "program": "our DFT code", "values": {"volume": 28.27, "a": 6.366, "b": 7.477, "c": 6.278, "β": 108.9}, "minus_measured": {"volume": 0.45, "a": 0.005, "b": 0.07, "c": 0.022, "β": -0.4}, "volume_above_measured_percent": 1.6, "vCPU_hours": 0.12, "longest_run": "Our DFT code, r²SCAN+D4 relaxation (10 atoms, 36 k-points, 10 steps): 18 s on 4 vCPUs (AMD EPYC)"}, {"method": "r²SCAN+rVV10", "program": "our DFT code", "values": {"volume": 27.19, "a": 6.307, "b": 7.341, "c": 6.214, "β": 109.05}, "minus_measured": {"volume": -0.63, "a": -0.054, "b": -0.066, "c": -0.042, "β": -0.25}, "volume_above_measured_percent": -2.2, "vCPU_hours": 0.14, "longest_run": "Our DFT code, r²SCAN+rVV10 single point (10 atoms, 36 k-points, spin-polarised): 10 s on 4 vCPUs (AMD EPYC)"}, {"method": "r²SCAN-L", "program": "VASP 6.6.1", "values": {"volume": 28.57, "a": 6.437, "b": 7.488, "c": 6.256, "β": 108.65}, "minus_measured": {"volume": 0.75, "a": 0.076, "b": 0.081, "c": 0.0, "β": -0.65}, "volume_above_measured_percent": 2.7}, {"method": "SCAN", "program": "VASP 6.6.1", "values": {"volume": 28.54, "a": 6.426, "b": 7.464, "c": 6.272, "β": 108.42}, "minus_measured": {"volume": 0.72, "a": 0.065, "b": 0.057, "c": 0.016, "β": -0.88}, "volume_above_measured_percent": 2.6}], "hybrid functionals": [{"method": "B3LYP", "program": "our DFT code", "caution": "Some of these results are doubtful; see the notes after them.", "values": {"volume": 74.86}, "minus_measured": {"volume": 47.04}, "volume_above_measured_percent": 169.1, "vCPU_hours": 1.3, "longest_run": "Our DFT code, B3LYP relaxation (10 atoms, 12 k-points, 22 steps): 1.8 min on 16 vCPUs (AMD EPYC)"}, {"method": "HSE06", "program": "our DFT code", "caution": "Some of these results are doubtful; see the notes after them.", "values": {"volume": 35.12, "a": 6.971, "b": 8.278, "c": 6.314, "β": 105.45}, "minus_measured": {"volume": 7.3, "a": 0.61, "b": 0.871, "c": 0.058, "β": -3.85}, "volume_above_measured_percent": 26.2, "vCPU_hours": 0.33, "longest_run": "Our DFT code, HSE06 relaxation (10 atoms, 12 k-points, 9 steps): 23 s on 16 vCPUs (AMD EPYC)"}, {"method": "HSE06", "program": "VASP 6.6.1", "caution": "Some of these results are doubtful; see the notes after them.", "values": {"volume": 35.47, "a": 7.015, "b": 8.347, "c": 6.307, "β": 106.14}, "minus_measured": {"volume": 7.65, "a": 0.654, "b": 0.94, "c": 0.051, "β": -3.16}, "volume_above_measured_percent": 27.5}, {"method": "HSE06+D3", "program": "our DFT code", "values": {"volume": 26.85, "a": 6.281, "b": 7.316, "c": 6.183, "β": 109.04}, "minus_measured": {"volume": -0.97, "a": -0.08, "b": -0.091, "c": -0.073, "β": -0.26}, "volume_above_measured_percent": -3.5, "vCPU_hours": 0.38, "longest_run": "Our DFT code, r²SCAN+rVV10 single point with band energies (10 atoms, 40 k-points, bands at 86 k-points): 25 s on 16 vCPUs (Intel Xeon)"}, {"method": "HSEsol", "program": "our DFT code", "values": {"volume": 30.8, "a": 6.661, "b": 7.794, "c": 6.219, "β": 107.44}, "minus_measured": {"volume": 2.98, "a": 0.3, "b": 0.387, "c": -0.037, "β": -1.86}, "volume_above_measured_percent": 10.7, "vCPU_hours": 1.1, "longest_run": "Our DFT code, HSEsol relaxation (10 atoms, 12 k-points, 9 steps): 2.5 min on 16 vCPUs (AMD EPYC)"}, {"method": "PBE0", "program": "our DFT code", "caution": "Some of these results are doubtful; see the notes after them.", "values": {"volume": 35.1, "a": 6.981, "b": 8.275, "c": 6.312, "β": 105.69}, "minus_measured": {"volume": 7.28, "a": 0.62, "b": 0.868, "c": 0.056, "β": -3.61}, "volume_above_measured_percent": 26.2, "vCPU_hours": 0.38, "longest_run": "Our DFT code, PBE0 relaxation (10 atoms, 12 k-points, 11 steps): 41 s on 16 vCPUs (AMD EPYC)"}, {"method": "r²SCAN0", "program": "our DFT code", "values": {"volume": 29.57, "a": 6.52, "b": 7.613, "c": 6.274, "β": 108.29}, "minus_measured": {"volume": 1.75, "a": 0.159, "b": 0.206, "c": 0.018, "β": -1.01}, "volume_above_measured_percent": 6.3, "vCPU_hours": 0.25, "longest_run": "Our DFT code, r²SCAN single point (10 atoms, 144 k-points): 21 s on 4 vCPUs (Intel Xeon)"}, {"method": "r²SCANh", "program": "our DFT code", "values": {"volume": 29.58, "a": 6.512, "b": 7.617, "c": 6.28, "β": 108.28}, "minus_measured": {"volume": 1.76, "a": 0.151, "b": 0.21, "c": 0.024, "β": -1.02}, "volume_above_measured_percent": 6.3, "vCPU_hours": 0.26, "longest_run": "Our DFT code, r²SCAN single point (10 atoms, 144 k-points): 21 s on 4 vCPUs (Intel Xeon)"}]}, "without_a_value": [{"methods": ["AM05 in VASP"], "why": "It gave no result. The electrons did not reach self-consistency."}, {"methods": ["OFR2 in VASP"], "why": "Our set-up doesn't run it."}], "notes_on_the_results": {"notes_on_several_methods": [{"methods": ["BLYP", "revPBE", "RPBE", "revTPSS", "B3LYP"], "note": "Its relaxation moved far from the starting structure, so its bonding may differ from the real crystal's."}, {"methods": ["BLYP", "PBE", "revPBE", "RPBE", "revTPSS", "B3LYP", "HSE06", "PBE0"], "note": "Its layers, chains or molecules are all but unbound in this functional, so its volume probably depends on where the relaxation stopped."}]}}